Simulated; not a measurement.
{"formula": "Pb", "space_group": "Fm-3m", "property": "Sommerfeld coefficient", "units": {"Sommerfeld coefficient": "mJ/(mol K²)"}, "notes": ["A measured coefficient includes the enhancement of the electrons' mass by phonons and by spin fluctuations.", "The measured volume is a single paper's, mostly at room temperature, and other papers' can differ from it by 1 or 2%.", "A value from a ground state's bands leaves out spin–orbit coupling.", "The starting structure is a measured one from the Crystallography Open Database, with 1 atom in the primitive cell.", "A method without structure_from relaxed the crystal itself. Its time sums all of its runs on this crystal, with any search of magnetic orders. A method with structure_from starts from that ground state, whose runs its time leaves out, and so does one with relaxed_again_from, which then relaxes the crystal by its own method. Runs on elements and free atoms, which many crystals share, are mostly left out too. Machines differ, so like runs' times can differ severalfold. K-points are counted before symmetry."], "measured": [{"quantity": "Sommerfeld coefficient", "value": 2.98, "source": "quoted by Wikipedia"}], "calculated": {"the local density approximation": [{"method": "LDA's bands alone, averaged over about 0.1 eV", "program": "our DFT code", "values": {"Sommerfeld coefficient": 1.14}, "minus_measured": {"Sommerfeld coefficient": -1.84}, "volume_above_measured_percent": -4.0, "vCPU_hours": 0.012, "longest_run": "Our DFT code, LDA relaxation (1 atom, 19×19×19 k-mesh, 4 steps): 5 s on 4 vCPUs (AMD EPYC)"}], "GGAs": [{"method": "AM05's bands alone, averaged over about 0.1 eV", "program": "VASP 6.6.1", "values": {"Sommerfeld coefficient": 1.15}, "minus_measured": {"Sommerfeld coefficient": -1.83}, "volume_above_measured_percent": -0.3}, {"method": "BLYP's bands alone, averaged over about 0.1 eV", "program": "our DFT code", "values": {"Sommerfeld coefficient": 1.36}, "minus_measured": {"Sommerfeld coefficient": -1.62}, "volume_above_measured_percent": 15.0, "vCPU_hours": 0.017, "longest_run": "Our DFT code, BLYP relaxation (1 atom, 14×14×14 k-mesh, 7 steps): 6 s on 4 vCPUs (AMD EPYC)"}, {"method": "PBE's bands alone, averaged over about 0.1 eV", "program": "our DFT code", "values": {"Sommerfeld coefficient": 1.27}, "minus_measured": {"Sommerfeld coefficient": -1.71}, "volume_above_measured_percent": 5.6, "vCPU_hours": 0.01, "longest_run": "Our DFT code, PBE relaxation (1 atom, 19×19×19 k-mesh, 3 steps): 4 s on 4 vCPUs (AMD EPYC)"}, {"method": "PBEsol's bands alone, averaged over about 0.1 eV", "program": "our DFT code", "values": {"Sommerfeld coefficient": 1.17}, "minus_measured": {"Sommerfeld coefficient": -1.81}, "volume_above_measured_percent": -0.8, "vCPU_hours": 0.013, "longest_run": "Our DFT code, PBEsol relaxation (1 atom, 14×14×14 k-mesh, 4 steps): 4 s on 4 vCPUs (AMD EPYC)"}, {"method": "revPBE's bands alone, averaged over about 0.1 eV", "program": "our DFT code", "values": {"Sommerfeld coefficient": 1.29}, "minus_measured": {"Sommerfeld coefficient": -1.69}, "volume_above_measured_percent": 8.6, "vCPU_hours": 0.012, "longest_run": "Our DFT code, revPBE relaxation (1 atom, 14×14×14 k-mesh, 5 steps): 4 s on 4 vCPUs (AMD EPYC)"}, {"method": "RPBE's bands alone, averaged over about 0.1 eV", "program": "our DFT code", "values": {"Sommerfeld coefficient": 1.3}, "minus_measured": {"Sommerfeld coefficient": -1.68}, "volume_above_measured_percent": 9.9, "vCPU_hours": 0.013, "longest_run": "Our DFT code, RPBE relaxation (1 atom, 18×18×18 k-mesh, 4 steps): 5 s on 4 vCPUs (AMD EPYC)"}], "GGAs with dispersion forces": [{"method": "BEEF-vdW's bands alone, averaged over about 0.1 eV", "program": "VASP 6.6.1", "values": {"Sommerfeld coefficient": 1.26}, "minus_measured": {"Sommerfeld coefficient": -1.72}, "volume_above_measured_percent": 9.7}, {"method": "optB86b-vdW's bands alone, averaged over about 0.1 eV", "program": "VASP 6.6.1", "values": {"Sommerfeld coefficient": 1.18}, "minus_measured": {"Sommerfeld coefficient": -1.8}, "volume_above_measured_percent": 1.8}, {"method": "optB88-vdW's bands alone, averaged over about 0.1 eV", "program": "VASP 6.6.1", "values": {"Sommerfeld coefficient": 1.21}, "minus_measured": {"Sommerfeld coefficient": -1.77}, "volume_above_measured_percent": 4.6}, {"method": "PBE+D3's bands alone, averaged over about 0.1 eV", "program": "our DFT code", "values": {"Sommerfeld coefficient": 1.18}, "minus_measured": {"Sommerfeld coefficient": -1.8}, "volume_above_measured_percent": 0.6, "vCPU_hours": 0.011, "longest_run": "Our DFT code, PBE+D3 relaxation (1 atom, 19×19×19 k-mesh, 3 steps): 4 s on 4 vCPUs (AMD EPYC)"}, {"method": "rev-vdW-DF2's bands alone, averaged over about 0.1 eV", "program": "VASP 6.6.1", "values": {"Sommerfeld coefficient": 1.19}, "minus_measured": {"Sommerfeld coefficient": -1.79}, "volume_above_measured_percent": 2.7}, {"method": "revPBE+D3's bands alone, averaged over about 0.1 eV", "program": "our DFT code", "values": {"Sommerfeld coefficient": 1.17}, "minus_measured": {"Sommerfeld coefficient": -1.81}, "volume_above_measured_percent": -0.8, "vCPU_hours": 0.014, "longest_run": "Our DFT code, revPBE+D3 relaxation (1 atom, 14×14×14 k-mesh, 5 steps): 5 s on 4 vCPUs (AMD EPYC)"}, {"method": "rVV10's bands alone, averaged over about 0.1 eV", "program": "VASP 6.6.1", "values": {"Sommerfeld coefficient": 1.24}, "minus_measured": {"Sommerfeld coefficient": -1.74}, "volume_above_measured_percent": 7.4}, {"method": "vdW-DF-cx's bands alone, averaged over about 0.1 eV", "program": "VASP 6.6.1", "values": {"Sommerfeld coefficient": 1.16}, "minus_measured": {"Sommerfeld coefficient": -1.82}, "volume_above_measured_percent": -0.5}, {"method": "vdW-DF2's bands alone, averaged over about 0.1 eV", "program": "VASP 6.6.1", "values": {"Sommerfeld coefficient": 1.41}, "minus_measured": {"Sommerfeld coefficient": -1.57}, "volume_above_measured_percent": 18.5}, {"method": "vdW-DF3-opt2's bands alone, averaged over about 0.1 eV", "program": "VASP 6.6.1", "values": {"Sommerfeld coefficient": 1.19}, "minus_measured": {"Sommerfeld coefficient": -1.79}, "volume_above_measured_percent": 2.2}], "meta-GGAs": [{"method": "LAK's bands alone, averaged over about 0.1 eV", "program": "VASP 6.6.1", "values": {"Sommerfeld coefficient": 1.3}, "minus_measured": {"Sommerfeld coefficient": -1.68}, "volume_above_measured_percent": 16.2}, {"method": "MS2's bands alone, averaged over about 0.1 eV", "program": "VASP 6.6.1", "values": {"Sommerfeld coefficient": 1.13}, "minus_measured": {"Sommerfeld coefficient": -1.85}, "volume_above_measured_percent": -2.1}, {"method": "OFR2's bands alone, averaged over about 0.1 eV", "program": "VASP 6.6.1", "values": {"Sommerfeld coefficient": 1.16}, "minus_measured": {"Sommerfeld coefficient": -1.82}, "volume_above_measured_percent": -1.1}, {"method": "revTPSS's bands alone, averaged over about 0.1 eV", "program": "VASP 6.6.1", "values": {"Sommerfeld coefficient": 1.15}, "minus_measured": {"Sommerfeld coefficient": -1.83}, "volume_above_measured_percent": -0.6}, {"method": "r²SCAN's bands alone, averaged over about 0.1 eV", "program": "our DFT code", "values": {"Sommerfeld coefficient": 1.16}, "minus_measured": {"Sommerfeld coefficient": -1.82}, "volume_above_measured_percent": 2.8, "vCPU_hours": 0.019, "longest_run": "Our DFT code, r²SCAN relaxation (1 atom, 19×19×19 k-mesh, 3 steps): 7 s on 4 vCPUs (Intel Xeon)"}, {"method": "r²SCAN's bands alone, averaged over about 0.1 eV", "program": "VASP 6.6.1", "values": {"Sommerfeld coefficient": 1.14}, "minus_measured": {"Sommerfeld coefficient": -1.84}, "volume_above_measured_percent": 2.7}, {"method": "r²SCAN+D3's bands alone, averaged over about 0.1 eV", "program": "our DFT code", "values": {"Sommerfeld coefficient": 1.13}, "minus_measured": {"Sommerfeld coefficient": -1.85}, "volume_above_measured_percent": 0.6, "vCPU_hours": 0.02, "longest_run": "Our DFT code, r²SCAN+D3 relaxation (1 atom, 14×14×14 k-mesh, 4 steps): 6 s on 4 vCPUs (AMD EPYC)"}, {"method": "r²SCAN+D4's bands alone, averaged over about 0.1 eV", "program": "our DFT code", "values": {"Sommerfeld coefficient": 1.14}, "minus_measured": {"Sommerfeld coefficient": -1.84}, "volume_above_measured_percent": 1.4, "vCPU_hours": 0.017, "longest_run": "Our DFT code, r²SCAN+D4 relaxation (1 atom, 19×19×19 k-mesh, 3 steps): 6 s on 4 vCPUs (AMD EPYC)"}, {"method": "r²SCAN+rVV10's bands alone, averaged over about 0.1 eV", "program": "our DFT code", "values": {"Sommerfeld coefficient": 1.13}, "minus_measured": {"Sommerfeld coefficient": -1.85}, "volume_above_measured_percent": 0.5, "vCPU_hours": 0.027, "longest_run": "Our DFT code, r²SCAN+rVV10 relaxation (1 atom, 19×19×19 k-mesh, 3 steps): 7 s on 4 vCPUs (Intel Xeon 6975P-C)"}, {"method": "SCAN's bands alone, averaged over about 0.1 eV", "program": "VASP 6.6.1", "values": {"Sommerfeld coefficient": 1.13}, "minus_measured": {"Sommerfeld coefficient": -1.85}, "volume_above_measured_percent": 1.1}]}}